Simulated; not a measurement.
{"formula": "La2S3", "space_group": "Pnma", "property": "cell", "units": {"volume": "Å³ per atom", "a": "Å", "b": "Å", "c": "Å"}, "notes": ["The measured volume is a single paper's, mostly at room temperature, and other papers' can differ from it by 1 or 2%.", "A calculated cell leaves out zero-point and thermal expansion, unless its method names them.", "The starting structure is a measured one from the Crystallography Open Database, with 20 atoms in the primitive cell.", "A method without structure_from relaxed the crystal itself. Its time sums all of its runs on this crystal, with any search of magnetic orders. A method with structure_from starts from that ground state, whose runs its time leaves out, and so does one with relaxed_again_from, which then relaxes the crystal by its own method. Runs on elements and free atoms, which many crystals share, are mostly left out too. Machines differ, so like runs' times can differ severalfold. K-points are counted before symmetry."], "measured": [{"quantity": "volume", "value": 25.78, "conditions": "at an unlisted temperature", "source": "Materials Research Bulletin 4, 227, 1969; COD 1527122"}, {"quantity": "a", "value": 7.66, "conditions": "at an unlisted temperature", "source": "Materials Research Bulletin 4, 227, 1969; COD 1527122"}, {"quantity": "b", "value": 4.22, "conditions": "at an unlisted temperature", "source": "Materials Research Bulletin 4, 227, 1969; COD 1527122"}, {"quantity": "c", "value": 15.95, "conditions": "at an unlisted temperature", "source": "Materials Research Bulletin 4, 227, 1969; COD 1527122"}], "calculated": {"the local density approximation": [{"method": "LDA", "program": "our DFT code", "values": {"volume": 23.57, "a": 7.426, "b": 4.092, "c": 15.51}, "minus_measured": {"volume": -2.21, "a": -0.234, "b": -0.128, "c": -0.44}, "volume_above_measured_percent": -8.6, "vCPU_hours": 0.3, "longest_run": "Our DFT code, LDA single point (20 atoms, 80 k-points): 63 s on 4 vCPUs (AMD EPYC)"}], "GGAs": [{"method": "AM05", "program": "VASP 6.6.1", "values": {"volume": 24.25, "a": 7.507, "b": 4.122, "c": 15.673}, "minus_measured": {"volume": -1.53, "a": -0.153, "b": -0.098, "c": -0.277}, "volume_above_measured_percent": -5.9}, {"method": "BLYP", "program": "our DFT code", "values": {"volume": 26.73, "a": 7.816, "b": 4.22, "c": 16.209}, "minus_measured": {"volume": 0.95, "a": 0.156, "b": 0.0, "c": 0.259}, "volume_above_measured_percent": 3.7, "vCPU_hours": 0.2, "longest_run": "Our DFT code, BLYP single point (20 atoms, 16 k-points, spin-polarised): 45 s on 4 vCPUs (AMD EPYC)"}, {"method": "PBE", "program": "our DFT code", "values": {"volume": 25.22, "a": 7.624, "b": 4.163, "c": 15.892}, "minus_measured": {"volume": -0.56, "a": -0.036, "b": -0.057, "c": -0.058}, "volume_above_measured_percent": -2.2, "vCPU_hours": 0.24, "longest_run": "Our DFT code, PBE single point (20 atoms, 16 k-points, spin-polarised): 45 s on 4 vCPUs (AMD EPYC)"}, {"method": "PBEsol", "program": "our DFT code", "values": {"volume": 24.11, "a": 7.489, "b": 4.118, "c": 15.638}, "minus_measured": {"volume": -1.67, "a": -0.171, "b": -0.102, "c": -0.312}, "volume_above_measured_percent": -6.5, "vCPU_hours": 0.31, "longest_run": "Our DFT code, PBEsol single point (20 atoms, 16 k-points, spin-polarised): 45 s on 4 vCPUs (AMD EPYC)"}, {"method": "revPBE", "program": "our DFT code", "values": {"volume": 25.77, "a": 7.694, "b": 4.184, "c": 16.014}, "minus_measured": {"volume": -0.01, "a": 0.034, "b": -0.036, "c": 0.064}, "volume_above_measured_percent": 0.0, "vCPU_hours": 0.2, "longest_run": "Our DFT code, revPBE single point (20 atoms, 16 k-points, spin-polarised): 45 s on 4 vCPUs (AMD EPYC)"}, {"method": "RPBE", "program": "our DFT code", "values": {"volume": 26.0, "a": 7.723, "b": 4.192, "c": 16.061}, "minus_measured": {"volume": 0.22, "a": 0.063, "b": -0.028, "c": 0.111}, "volume_above_measured_percent": 0.8, "vCPU_hours": 0.22, "longest_run": "Our DFT code, RPBE relaxation (20 atoms, 16 k-points, 6 steps): 61 s on 4 vCPUs (AMD EPYC)"}], "GGAs with dispersion forces": [{"method": "BEEF-vdW", "program": "VASP 6.6.1", "values": {"volume": 25.54, "a": 7.662, "b": 4.172, "c": 15.977}, "minus_measured": {"volume": -0.24, "a": 0.002, "b": -0.048, "c": 0.027}, "volume_above_measured_percent": -0.9}, {"method": "optB86b-vdW", "program": "VASP 6.6.1", "values": {"volume": 24.64, "a": 7.551, "b": 4.14, "c": 15.764}, "minus_measured": {"volume": -1.14, "a": -0.109, "b": -0.08, "c": -0.186}, "volume_above_measured_percent": -4.4}, {"method": "optB88-vdW", "program": "VASP 6.6.1", "values": {"volume": 25.09, "a": 7.605, "b": 4.158, "c": 15.871}, "minus_measured": {"volume": -0.69, "a": -0.055, "b": -0.062, "c": -0.079}, "volume_above_measured_percent": -2.7}, {"method": "PBE+D3", "program": "our DFT code", "values": {"volume": 24.34, "a": 7.515, "b": 4.127, "c": 15.695}, "minus_measured": {"volume": -1.44, "a": -0.145, "b": -0.093, "c": -0.255}, "volume_above_measured_percent": -5.6, "vCPU_hours": 0.3, "longest_run": "Our DFT code, PBE+D3 single point (20 atoms, 16 k-points, spin-polarised): 46 s on 4 vCPUs (AMD EPYC)"}, {"method": "rev-vdW-DF2", "program": "VASP 6.6.1", "values": {"volume": 24.7, "a": 7.558, "b": 4.142, "c": 15.777}, "minus_measured": {"volume": -1.08, "a": -0.102, "b": -0.078, "c": -0.173}, "volume_above_measured_percent": -4.2}, {"method": "revPBE+D3", "program": "our DFT code", "values": {"volume": 24.06, "a": 7.482, "b": 4.115, "c": 15.63}, "minus_measured": {"volume": -1.72, "a": -0.178, "b": -0.105, "c": -0.32}, "volume_above_measured_percent": -6.7, "vCPU_hours": 0.2, "longest_run": "Our DFT code, revPBE+D3 single point (20 atoms, 16 k-points, spin-polarised): 43 s on 4 vCPUs (AMD EPYC)"}, {"method": "rVV10", "program": "VASP 6.6.1", "values": {"volume": 25.64, "a": 7.668, "b": 4.182, "c": 15.993}, "minus_measured": {"volume": -0.14, "a": 0.008, "b": -0.038, "c": 0.043}, "volume_above_measured_percent": -0.5}, {"method": "vdW-DF-cx", "program": "VASP 6.6.1", "values": {"volume": 24.29, "a": 7.507, "b": 4.127, "c": 15.683}, "minus_measured": {"volume": -1.49, "a": -0.153, "b": -0.093, "c": -0.267}, "volume_above_measured_percent": -5.8}, {"method": "vdW-DF2", "program": "VASP 6.6.1", "values": {"volume": 27.11, "a": 7.843, "b": 4.24, "c": 16.303}, "minus_measured": {"volume": 1.33, "a": 0.183, "b": 0.02, "c": 0.353}, "volume_above_measured_percent": 5.2}, {"method": "vdW-DF3-opt2", "program": "VASP 6.6.1", "values": {"volume": 24.58, "a": 7.544, "b": 4.137, "c": 15.749}, "minus_measured": {"volume": -1.2, "a": -0.116, "b": -0.083, "c": -0.201}, "volume_above_measured_percent": -4.7}], "meta-GGAs": [{"method": "LAK", "program": "VASP 6.6.1", "values": {"volume": 26.22, "a": 7.738, "b": 4.195, "c": 16.156}, "minus_measured": {"volume": 0.44, "a": 0.078, "b": -0.025, "c": 0.206}, "volume_above_measured_percent": 1.7}, {"method": "MS2", "program": "VASP 6.6.1", "values": {"volume": 24.86, "a": 7.578, "b": 4.144, "c": 15.829}, "minus_measured": {"volume": -0.92, "a": -0.082, "b": -0.076, "c": -0.121}, "volume_above_measured_percent": -3.6}, {"method": "revTPSS", "program": "VASP 6.6.1", "values": {"volume": 24.95, "a": 7.581, "b": 4.157, "c": 15.83}, "minus_measured": {"volume": -0.83, "a": -0.079, "b": -0.063, "c": -0.12}, "volume_above_measured_percent": -3.2}, {"method": "r²SCAN", "program": "our DFT code", "values": {"volume": 25.27, "a": 7.628, "b": 4.163, "c": 15.918}, "minus_measured": {"volume": -0.51, "a": -0.032, "b": -0.057, "c": -0.032}, "volume_above_measured_percent": -2.0, "vCPU_hours": 0.17, "longest_run": "Our DFT code, r²SCAN single point (20 atoms, 16 k-points, spin-polarised): 58 s on 4 vCPUs (AMD EPYC)"}, {"method": "r²SCAN", "program": "VASP 6.6.1", "values": {"volume": 25.25, "a": 7.624, "b": 4.163, "c": 15.908}, "minus_measured": {"volume": -0.53, "a": -0.036, "b": -0.057, "c": -0.042}, "volume_above_measured_percent": -2.1}, {"method": "r²SCAN+D3", "program": "our DFT code", "values": {"volume": 24.87, "a": 7.58, "b": 4.146, "c": 15.828}, "minus_measured": {"volume": -0.91, "a": -0.08, "b": -0.074, "c": -0.122}, "volume_above_measured_percent": -3.5, "vCPU_hours": 0.27, "longest_run": "Our DFT code, r²SCAN+D3 single point (20 atoms, 16 k-points, spin-polarised): 62 s on 4 vCPUs (AMD EPYC)"}, {"method": "r²SCAN+D4", "program": "our DFT code", "values": {"volume": 25.01, "a": 7.596, "b": 4.152, "c": 15.86}, "minus_measured": {"volume": -0.77, "a": -0.064, "b": -0.068, "c": -0.09}, "volume_above_measured_percent": -3.0, "vCPU_hours": 0.28, "longest_run": "Our DFT code, r²SCAN+D4 relaxation (20 atoms, 16 k-points, 5 steps): 65 s on 4 vCPUs (AMD EPYC)"}, {"method": "r²SCAN+rVV10", "program": "our DFT code", "values": {"volume": 24.94, "a": 7.587, "b": 4.15, "c": 15.844}, "minus_measured": {"volume": -0.84, "a": -0.073, "b": -0.07, "c": -0.106}, "volume_above_measured_percent": -3.2, "vCPU_hours": 0.24, "longest_run": "Our DFT code, r²SCAN+rVV10 single point (20 atoms, 16 k-points, spin-polarised): 59 s on 4 vCPUs (AMD EPYC)"}, {"method": "SCAN", "program": "VASP 6.6.1", "values": {"volume": 25.15, "a": 7.612, "b": 4.154, "c": 15.909}, "minus_measured": {"volume": -0.63, "a": -0.048, "b": -0.066, "c": -0.041}, "volume_above_measured_percent": -2.4}], "hybrid functionals": [{"method": "B3LYP", "program": "our DFT code", "values": {"volume": 26.24, "a": 7.748, "b": 4.195, "c": 16.145}, "minus_measured": {"volume": 0.46, "a": 0.088, "b": -0.025, "c": 0.195}, "volume_above_measured_percent": 1.8, "vCPU_hours": 0.91, "longest_run": "Our DFT code, B3LYP relaxation (20 atoms, 18 k-points, 6 steps): 70 s on 16 vCPUs (AMD EPYC)"}, {"method": "HSE06", "program": "our DFT code", "values": {"volume": 24.99, "a": 7.595, "b": 4.147, "c": 15.871}, "minus_measured": {"volume": -0.79, "a": -0.065, "b": -0.073, "c": -0.079}, "volume_above_measured_percent": -3.0, "vCPU_hours": 0.73, "longest_run": "Our DFT code, HSE06 relaxation (20 atoms, 18 k-points, 5 steps): 70 s on 16 vCPUs (AMD EPYC)"}, {"method": "HSE06+D3", "program": "our DFT code", "values": {"volume": 23.87, "a": 7.463, "b": 4.099, "c": 15.607}, "minus_measured": {"volume": -1.91, "a": -0.197, "b": -0.121, "c": -0.343}, "volume_above_measured_percent": -7.4, "vCPU_hours": 0.87, "longest_run": "Our DFT code, HSE06+D3 relaxation (20 atoms, 18 k-points, 6 steps): 63 s on 16 vCPUs (AMD EPYC)"}, {"method": "HSEsol", "program": "our DFT code", "values": {"volume": 24.31, "a": 7.514, "b": 4.118, "c": 15.709}, "minus_measured": {"volume": -1.47, "a": -0.146, "b": -0.102, "c": -0.241}, "volume_above_measured_percent": -5.7, "vCPU_hours": 3.0, "longest_run": "Our DFT code, HSEsol relaxation (20 atoms, 18 k-points, 7 steps): 7.4 min on 16 vCPUs (AMD EPYC)"}, {"method": "PBE0", "program": "our DFT code", "values": {"volume": 25.01, "a": 7.596, "b": 4.147, "c": 15.881}, "minus_measured": {"volume": -0.77, "a": -0.064, "b": -0.073, "c": -0.069}, "volume_above_measured_percent": -3.0, "vCPU_hours": 0.98, "longest_run": "Our DFT code, PBE0 relaxation (20 atoms, 18 k-points, 4 steps): 60 s on 16 vCPUs (AMD EPYC)"}, {"method": "r²SCAN0", "program": "our DFT code", "values": {"volume": 25.16, "a": 7.616, "b": 4.152, "c": 15.913}, "minus_measured": {"volume": -0.62, "a": -0.044, "b": -0.068, "c": -0.037}, "volume_above_measured_percent": -2.4, "vCPU_hours": 1.2, "longest_run": "Our DFT code, r²SCAN0 relaxation (20 atoms, 18 k-points, 4 steps): 85 s on 16 vCPUs (Intel Xeon)"}, {"method": "r²SCANh", "program": "our DFT code", "values": {"volume": 25.23, "a": 7.624, "b": 4.158, "c": 15.918}, "minus_measured": {"volume": -0.55, "a": -0.036, "b": -0.062, "c": -0.032}, "volume_above_measured_percent": -2.1, "vCPU_hours": 0.64, "longest_run": "Our DFT code, r²SCAN single point (20 atoms, 16 k-points, spin-polarised): 58 s on 4 vCPUs (AMD EPYC)"}]}, "without_a_value": [{"methods": ["OFR2 in VASP"], "why": "Our set-up doesn't run it."}]}